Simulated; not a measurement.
{"formula": "HfZn2", "space_group": "Fd-3m", "property": "cell", "units": {"volume": "Å³ per atom", "a": "Å"}, "notes": ["The measured volume is a single paper's, mostly at room temperature, and other papers' can differ from it by 1 or 2%.", "A calculated cell leaves out zero-point and thermal expansion, unless its method names them.", "The starting structure is a measured one from the Crystallography Open Database, with 6 atoms in the primitive cell.", "Each ground state has the lowest of a few collinear magnetic orders, which needn't be the real crystal's.", "A method without structure_from relaxed the crystal itself. Its time sums all of its runs on this crystal, with any search of magnetic orders. A method with structure_from starts from that ground state, whose runs its time leaves out, and so does one with relaxed_again_from, which then relaxes the crystal by its own method. Runs on elements and free atoms, which many crystals share, are mostly left out too. Machines differ, so like runs' times can differ severalfold. K-points are counted before symmetry."], "measured": [{"quantity": "volume", "value": 16.34, "conditions": "at an unlisted temperature", "source": "Zeitschrift für Naturforschung B 36, 1547, 1981; COD 7221109"}, {"quantity": "a", "value": 7.32, "conditions": "at an unlisted temperature", "source": "Zeitschrift für Naturforschung B 36, 1547, 1981; COD 7221109"}], "calculated": {"the local density approximation": [{"method": "LDA", "program": "our DFT code", "values": {"volume": 15.19, "a": 7.143}, "minus_measured": {"volume": -1.15, "a": -0.177}, "volume_above_measured_percent": -7.1, "magnetic_order": "ferromagnetic, undecided", "vCPU_hours": 0.3, "longest_run": "Our DFT code, LDA single point (12 atoms, 216 k-points, spin-polarised, light settings): 57 s on 4 vCPUs (Intel Xeon)"}], "GGAs": [{"method": "AM05", "program": "VASP 6.6.1", "values": {"volume": 15.72, "a": 7.226}, "minus_measured": {"volume": -0.62, "a": -0.094}, "volume_above_measured_percent": -3.8, "magnetic_order": "ferromagnetic"}, {"method": "BLYP", "program": "our DFT code", "values": {"volume": 17.3, "a": 7.46}, "minus_measured": {"volume": 0.96, "a": 0.14}, "volume_above_measured_percent": 5.8, "magnetic_order": "ferromagnetic", "vCPU_hours": 0.8, "longest_run": "Our DFT code, BLYP single point (12 atoms, 216 k-points, spin-polarised, light settings): 59 s on 4 vCPUs (Intel Xeon)"}, {"method": "PBE", "program": "our DFT code", "values": {"volume": 16.54, "a": 7.349}, "minus_measured": {"volume": 0.2, "a": 0.029}, "volume_above_measured_percent": 1.2, "magnetic_order": "ferromagnetic", "vCPU_hours": 1.4, "longest_run": "Our DFT code, PBE single point (12 atoms, 216 k-points, spin-polarised, light settings): 98 s on 4 vCPUs (Intel Xeon)"}, {"method": "PBEsol", "program": "our DFT code", "values": {"volume": 15.76, "a": 7.233}, "minus_measured": {"volume": -0.58, "a": -0.087}, "volume_above_measured_percent": -3.5, "magnetic_order": "ferromagnetic", "vCPU_hours": 0.67, "longest_run": "Our DFT code, PBEsol single point (12 atoms, 512 k-points, spin-polarised): 77 s on 4 vCPUs (Intel Xeon)"}, {"method": "revPBE", "program": "our DFT code", "values": {"volume": 16.91, "a": 7.404}, "minus_measured": {"volume": 0.57, "a": 0.084}, "volume_above_measured_percent": 3.5, "magnetic_order": "ferromagnetic", "vCPU_hours": 1.4, "longest_run": "Our DFT code, revPBE single point (12 atoms, 216 k-points, spin-polarised, light settings): 1.7 min on 4 vCPUs (Intel Xeon)"}, {"method": "RPBE", "program": "our DFT code", "values": {"volume": 17.06, "a": 7.426}, "minus_measured": {"volume": 0.72, "a": 0.106}, "volume_above_measured_percent": 4.4, "magnetic_order": "ferromagnetic", "vCPU_hours": 1.5, "longest_run": "Our DFT code, RPBE single point (12 atoms, 216 k-points, spin-polarised, light settings): 93 s on 4 vCPUs (Intel Xeon)"}], "GGAs with dispersion forces": [{"method": "BEEF-vdW", "program": "VASP 6.6.1", "values": {"volume": 16.71, "a": 7.374}, "minus_measured": {"volume": 0.37, "a": 0.054}, "volume_above_measured_percent": 2.2, "magnetic_order": "ferromagnetic"}, {"method": "optB86b-vdW", "program": "VASP 6.6.1", "values": {"volume": 16.05, "a": 7.276}, "minus_measured": {"volume": -0.29, "a": -0.044}, "volume_above_measured_percent": -1.8, "magnetic_order": "ferromagnetic"}, {"method": "optB88-vdW", "program": "VASP 6.6.1", "values": {"volume": 16.33, "a": 7.318}, "minus_measured": {"volume": -0.01, "a": -0.002}, "volume_above_measured_percent": -0.1, "magnetic_order": "ferromagnetic"}, {"method": "PBE+D3", "program": "our DFT code", "values": {"volume": 15.88, "a": 7.251}, "minus_measured": {"volume": -0.46, "a": -0.069}, "volume_above_measured_percent": -2.8, "magnetic_order": "ferromagnetic", "vCPU_hours": 1.0, "longest_run": "Our DFT code, PBE+D3 single point (12 atoms, 216 k-points, spin-polarised, light settings): 3.0 min on 4 vCPUs (Intel Xeon)"}, {"method": "rev-vdW-DF2", "program": "VASP 6.6.1", "values": {"volume": 16.11, "a": 7.286}, "minus_measured": {"volume": -0.23, "a": -0.034}, "volume_above_measured_percent": -1.4, "magnetic_order": "ferromagnetic"}, {"method": "revPBE+D3", "program": "our DFT code", "values": {"volume": 15.68, "a": 7.22}, "minus_measured": {"volume": -0.66, "a": -0.1}, "volume_above_measured_percent": -4.1, "magnetic_order": "ferromagnetic", "vCPU_hours": 1.8, "longest_run": "Our DFT code, revPBE+D3 relaxation (24 atoms, 108 k-points, spin-polarised, 6 steps): 2.7 min on 16 vCPUs (AMD EPYC)"}, {"method": "rVV10", "program": "VASP 6.6.1", "values": {"volume": 16.69, "a": 7.371}, "minus_measured": {"volume": 0.35, "a": 0.051}, "volume_above_measured_percent": 2.1, "magnetic_order": "ferromagnetic"}, {"method": "vdW-DF-cx", "program": "VASP 6.6.1", "values": {"volume": 15.83, "a": 7.242}, "minus_measured": {"volume": -0.51, "a": -0.078}, "volume_above_measured_percent": -3.2, "magnetic_order": "ferromagnetic"}, {"method": "vdW-DF2", "program": "VASP 6.6.1", "values": {"volume": 17.7, "a": 7.517}, "minus_measured": {"volume": 1.36, "a": 0.197}, "volume_above_measured_percent": 8.3, "magnetic_order": "ferromagnetic"}, {"method": "vdW-DF3-opt2", "program": "VASP 6.6.1", "values": {"volume": 16.04, "a": 7.275}, "minus_measured": {"volume": -0.3, "a": -0.045}, "volume_above_measured_percent": -1.8, "magnetic_order": "ferromagnetic"}], "meta-GGAs": [{"method": "LAK", "program": "VASP 6.6.1", "values": {"volume": 16.88, "a": 7.399}, "minus_measured": {"volume": 0.54, "a": 0.079}, "volume_above_measured_percent": 3.3, "magnetic_order": "ferromagnetic"}, {"method": "MS2", "program": "VASP 6.6.1", "notes": ["In our tests on magnetic metals, MS2's runs in VASP on one structure settled in states up to 0.17 eV per atom apart."], "values": {"volume": 15.63, "a": 7.212}, "minus_measured": {"volume": -0.71, "a": -0.108}, "volume_above_measured_percent": -4.4, "magnetic_order": "ferromagnetic"}, {"method": "revTPSS", "program": "VASP 6.6.1", "values": {"volume": 15.71, "a": 7.224}, "minus_measured": {"volume": -0.63, "a": -0.096}, "volume_above_measured_percent": -3.9, "magnetic_order": "ferromagnetic"}, {"method": "r²SCAN", "program": "our DFT code", "values": {"volume": 16.12, "a": 7.287}, "minus_measured": {"volume": -0.22, "a": -0.033}, "volume_above_measured_percent": -1.4, "magnetic_order": "ferromagnetic", "vCPU_hours": 1.9, "longest_run": "Our DFT code, r²SCAN relaxation (24 atoms, 108 k-points, spin-polarised, 6 steps): 2.8 min on 16 vCPUs (AMD EPYC)"}, {"method": "r²SCAN", "program": "VASP 6.6.1", "values": {"volume": 16.09, "a": 7.282}, "minus_measured": {"volume": -0.25, "a": -0.038}, "volume_above_measured_percent": -1.5, "magnetic_order": "ferromagnetic"}, {"method": "r²SCAN+D3", "program": "our DFT code", "values": {"volume": 15.83, "a": 7.243}, "minus_measured": {"volume": -0.51, "a": -0.077}, "volume_above_measured_percent": -3.1, "magnetic_order": "ferromagnetic", "vCPU_hours": 2.1, "longest_run": "Our DFT code, r²SCAN+D3 relaxation (24 atoms, 108 k-points, spin-polarised, 6 steps): 3.7 min on 16 vCPUs (AMD EPYC)"}, {"method": "r²SCAN+D4", "program": "our DFT code", "values": {"volume": 16.0, "a": 7.268}, "minus_measured": {"volume": -0.34, "a": -0.052}, "volume_above_measured_percent": -2.1, "magnetic_order": "ferromagnetic", "vCPU_hours": 1.9, "longest_run": "Our DFT code, r²SCAN+D4 relaxation (24 atoms, 108 k-points, spin-polarised, 6 steps): 3.0 min on 16 vCPUs (AMD EPYC)"}, {"method": "r²SCAN+rVV10", "program": "our DFT code", "values": {"volume": 15.92, "a": 7.257}, "minus_measured": {"volume": -0.42, "a": -0.063}, "volume_above_measured_percent": -2.6, "magnetic_order": "ferromagnetic", "vCPU_hours": 2.3, "longest_run": "Our DFT code, r²SCAN+rVV10 relaxation (24 atoms, 108 k-points, spin-polarised, 6 steps): 2.6 min on 16 vCPUs (AMD EPYC)"}], "hybrid functionals": [{"method": "B3LYP", "program": "our DFT code", "values": {"volume": 17.05, "a": 7.424}, "minus_measured": {"volume": 0.71, "a": 0.104}, "volume_above_measured_percent": 4.3, "magnetic_order": "ferromagnetic, undecided", "vCPU_hours": 8.2, "longest_run": "Our DFT code, B3LYP relaxation (12 atoms, 64 k-points, spin-polarised, 6 steps): 15 min on 16 vCPUs (Intel Xeon)"}, {"method": "HSE06", "program": "our DFT code", "values": {"volume": 16.64, "a": 7.364}, "minus_measured": {"volume": 0.3, "a": 0.044}, "volume_above_measured_percent": 1.8, "magnetic_order": "ferromagnetic", "vCPU_hours": 7.3, "longest_run": "Our DFT code, HSE06 relaxation (12 atoms, 64 k-points, spin-polarised, 5 steps): 12 min on 16 vCPUs (Intel Xeon)"}, {"method": "HSE06+D3", "program": "our DFT code", "values": {"volume": 15.74, "a": 7.23}, "minus_measured": {"volume": -0.6, "a": -0.09}, "volume_above_measured_percent": -3.7, "magnetic_order": "ferromagnetic", "vCPU_hours": 6.7, "longest_run": "Our DFT code, HSE06+D3 relaxation (12 atoms, 64 k-points, spin-polarised, 5 steps): 8.2 min on 16 vCPUs (AMD EPYC)"}, {"method": "HSEsol", "program": "our DFT code", "values": {"volume": 16.04, "a": 7.275}, "minus_measured": {"volume": -0.3, "a": -0.045}, "volume_above_measured_percent": -1.8, "magnetic_order": "ferromagnetic", "vCPU_hours": 6.3, "longest_run": "Our DFT code, HSEsol relaxation (12 atoms, 64 k-points, spin-polarised, 6 steps): 9.7 min on 16 vCPUs (AMD EPYC)"}, {"method": "PBE0", "program": "our DFT code", "values": {"volume": 16.53, "a": 7.347}, "minus_measured": {"volume": 0.19, "a": 0.027}, "volume_above_measured_percent": 1.1, "magnetic_order": "ferromagnetic, undecided", "vCPU_hours": 7.3, "longest_run": "Our DFT code, PBE0 relaxation (12 atoms, 64 k-points, spin-polarised, 5 steps): 13 min on 16 vCPUs (AMD EPYC)"}, {"method": "r²SCAN0", "program": "our DFT code", "values": {"volume": 16.33, "a": 7.319}, "minus_measured": {"volume": -0.01, "a": -0.001}, "volume_above_measured_percent": -0.1, "magnetic_order": "ferromagnetic", "vCPU_hours": 9.9, "longest_run": "Our DFT code, r²SCAN0 relaxation (12 atoms, 64 k-points, spin-polarised, 5 steps): 18 min on 16 vCPUs (AMD EPYC)"}, {"method": "r²SCANh", "program": "our DFT code", "values": {"volume": 16.22, "a": 7.302}, "minus_measured": {"volume": -0.12, "a": -0.018}, "volume_above_measured_percent": -0.7, "magnetic_order": "ferromagnetic, undecided", "vCPU_hours": 5.3, "longest_run": "Our DFT code, r²SCANh relaxation (12 atoms, 64 k-points, spin-polarised, 4 steps): 5.1 min on 16 vCPUs (AMD EPYC)"}]}, "without_a_value": [{"methods": ["SCAN in VASP", "OFR2 in VASP"], "why": "It gave no result. The electrons settled in another state when the bands were calculated."}]}